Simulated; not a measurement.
{"formula": "CeB6", "space_group": "Pm-3m", "property": "cell", "units": {"volume": "Å³ per atom", "a": "Å"}, "notes": ["The measured volume is a single paper's, mostly at room temperature, and other papers' can differ from it by 1 or 2%.", "A calculated cell leaves out zero-point and thermal expansion, unless its method names them.", "The starting structure is a measured one from the Crystallography Open Database, with 7 atoms in the primitive cell.", "Each ground state has the lowest of a few collinear magnetic orders, which needn't be the real crystal's.", "A method without structure_from relaxed the crystal itself. Its time sums all of its runs on this crystal, with any search of magnetic orders. A method with structure_from starts from that ground state, whose runs its time leaves out, and so does one with relaxed_again_from, which then relaxes the crystal by its own method. Runs on elements and free atoms, which many crystals share, are mostly left out too. Machines differ, so like runs' times can differ severalfold. K-points are counted before symmetry."], "measured": [{"quantity": "volume", "value": 10.14, "conditions": "at 298 K", "source": "Tanaka and Ōnuki, Acta Crystallographica B, 2002; COD 2103136"}, {"quantity": "a", "value": 4.141, "conditions": "at 298 K", "source": "Tanaka and Ōnuki, Acta Crystallographica B, 2002; COD 2103136"}], "calculated": {"the local density approximation": [{"method": "LDA", "program": "our DFT code", "values": {"volume": 9.54, "a": 4.057}, "minus_measured": {"volume": -0.6, "a": -0.084}, "volume_above_measured_percent": -5.9, "magnetic_order": "ferromagnetic", "vCPU_hours": 0.22, "longest_run": "Our DFT code, LDA relaxation (7 atoms, 9×9×9 k-mesh, spin-polarised, 5 steps): 31 s on 4 vCPUs (Intel Xeon)"}], "GGAs": [{"method": "AM05", "program": "VASP 6.6.1", "values": {"volume": 9.76, "a": 4.087}, "minus_measured": {"volume": -0.38, "a": -0.054}, "volume_above_measured_percent": -3.8, "magnetic_order": "ferromagnetic, undecided"}, {"method": "BLYP", "program": "our DFT code", "values": {"volume": 10.25, "a": 4.155}, "minus_measured": {"volume": 0.11, "a": 0.014}, "volume_above_measured_percent": 1.0, "magnetic_order": "antiferromagnetic", "vCPU_hours": 0.25, "longest_run": "Our DFT code, BLYP relaxation (7 atoms, 9×9×9 k-mesh, spin-polarised, 6 steps): 41 s on 4 vCPUs (Intel Xeon)"}, {"method": "PBE", "program": "our DFT code", "values": {"volume": 9.97, "a": 4.118}, "minus_measured": {"volume": -0.17, "a": -0.023}, "volume_above_measured_percent": -1.7, "magnetic_order": "antiferromagnetic", "vCPU_hours": 0.31, "longest_run": "Our DFT code, PBE relaxation (7 atoms, 9×9×9 k-mesh, spin-polarised, 5 steps): 33 s on 4 vCPUs (Intel Xeon)"}, {"method": "PBEsol", "program": "our DFT code", "values": {"volume": 9.77, "a": 4.09}, "minus_measured": {"volume": -0.37, "a": -0.051}, "volume_above_measured_percent": -3.7, "magnetic_order": "ferromagnetic, undecided", "vCPU_hours": 0.33, "longest_run": "Our DFT code, PBEsol relaxation (7 atoms, 9×9×9 k-mesh, spin-polarised, 4 steps): 29 s on 4 vCPUs (Intel Xeon)"}, {"method": "revPBE", "program": "our DFT code", "values": {"volume": 10.14, "a": 4.14}, "minus_measured": {"volume": 0.0, "a": -0.001}, "volume_above_measured_percent": -0.1, "magnetic_order": "antiferromagnetic", "vCPU_hours": 0.24, "longest_run": "Our DFT code, revPBE relaxation (7 atoms, 9×9×9 k-mesh, spin-polarised, 5 steps): 31 s on 4 vCPUs (Intel Xeon)"}, {"method": "RPBE", "program": "our DFT code", "values": {"volume": 10.19, "a": 4.147}, "minus_measured": {"volume": 0.05, "a": 0.006}, "volume_above_measured_percent": 0.4, "magnetic_order": "antiferromagnetic", "vCPU_hours": 0.27, "longest_run": "Our DFT code, RPBE relaxation (7 atoms, 9×9×9 k-mesh, spin-polarised, 5 steps): 39 s on 4 vCPUs (Intel Xeon)"}, {"method": "PBEsol, at 300 K with vibrations, on the crystal relaxed again in that", "program": "Our DFT code; the learned potential PET-OMat", "relaxed_again_from": "r²SCAN", "calculation": "quasi-harmonic phonons", "magnetic_order_of_its_ground_state": "antiferromagnetic, undecided", "notes": ["Learned potentials only chose its wavevectors and screened its stability."], "values": {"volume": 9.9}, "details": {"volume": "and 9.77 without them"}, "minus_measured": {"volume": -0.24}, "vCPU_hours": 9.8, "longest_run": "Our DFT code, PBEsol single point (28 atoms, 112 k-points, spin-polarised): 2.9 min on 16 vCPUs (Intel Xeon)"}], "GGAs with dispersion forces": [{"method": "BEEF-vdW", "program": "VASP 6.6.1", "values": {"volume": 10.08, "a": 4.132}, "minus_measured": {"volume": -0.06, "a": -0.009}, "volume_above_measured_percent": -0.6, "magnetic_order": "antiferromagnetic"}, {"method": "optB86b-vdW", "program": "VASP 6.6.1", "values": {"volume": 9.93, "a": 4.112}, "minus_measured": {"volume": -0.21, "a": -0.029}, "volume_above_measured_percent": -2.1, "magnetic_order": "ferromagnetic, undecided"}, {"method": "optB88-vdW", "program": "VASP 6.6.1", "values": {"volume": 10.01, "a": 4.123}, "minus_measured": {"volume": -0.13, "a": -0.018}, "volume_above_measured_percent": -1.3, "magnetic_order": "antiferromagnetic"}, {"method": "PBE+D3", "program": "our DFT code", "values": {"volume": 9.73, "a": 4.084}, "minus_measured": {"volume": -0.41, "a": -0.057}, "volume_above_measured_percent": -4.0, "magnetic_order": "antiferromagnetic, undecided", "vCPU_hours": 0.29, "longest_run": "Our DFT code, PBE+D3 relaxation (7 atoms, 9×9×9 k-mesh, spin-polarised, 4 steps): 31 s on 4 vCPUs (Intel Xeon)"}, {"method": "rev-vdW-DF2", "program": "VASP 6.6.1", "values": {"volume": 9.9, "a": 4.107}, "minus_measured": {"volume": -0.24, "a": -0.034}, "volume_above_measured_percent": -2.4, "magnetic_order": "ferromagnetic, undecided"}, {"method": "revPBE+D3", "program": "our DFT code", "values": {"volume": 9.67, "a": 4.076}, "minus_measured": {"volume": -0.47, "a": -0.065}, "volume_above_measured_percent": -4.6, "magnetic_order": "antiferromagnetic, undecided", "vCPU_hours": 0.27, "longest_run": "Our DFT code, revPBE+D3 relaxation (7 atoms, 9×9×9 k-mesh, spin-polarised, 4 steps): 31 s on 4 vCPUs (Intel Xeon)"}, {"method": "vdW-DF-cx", "program": "VASP 6.6.1", "values": {"volume": 9.91, "a": 4.108}, "minus_measured": {"volume": -0.23, "a": -0.033}, "volume_above_measured_percent": -2.3, "magnetic_order": "ferromagnetic, undecided"}, {"method": "vdW-DF2", "program": "VASP 6.6.1", "values": {"volume": 10.34, "a": 4.168}, "minus_measured": {"volume": 0.2, "a": 0.027}, "volume_above_measured_percent": 1.9, "magnetic_order": "antiferromagnetic, undecided"}, {"method": "vdW-DF3-opt2", "program": "VASP 6.6.1", "values": {"volume": 9.86, "a": 4.102}, "minus_measured": {"volume": -0.28, "a": -0.039}, "volume_above_measured_percent": -2.8, "magnetic_order": "ferromagnetic, undecided"}], "meta-GGAs": [{"method": "LAK", "program": "VASP 6.6.1", "values": {"volume": 10.23, "a": 4.153}, "minus_measured": {"volume": 0.09, "a": 0.012}, "volume_above_measured_percent": 0.9, "magnetic_order": "antiferromagnetic, undecided"}, {"method": "MS2", "program": "VASP 6.6.1", "notes": ["In our tests on magnetic metals, MS2's runs in VASP on one structure settled in states up to 0.17 eV per atom apart."], "values": {"volume": 9.95, "a": 4.114}, "minus_measured": {"volume": -0.19, "a": -0.027}, "volume_above_measured_percent": -1.9, "magnetic_order": "antiferromagnetic, undecided"}, {"method": "revTPSS", "program": "VASP 6.6.1", "values": {"volume": 9.83, "a": 4.098}, "minus_measured": {"volume": -0.31, "a": -0.043}, "volume_above_measured_percent": -3.1, "magnetic_order": "antiferromagnetic"}, {"method": "r²SCAN", "program": "our DFT code", "values": {"volume": 10.04, "a": 4.127}, "minus_measured": {"volume": -0.1, "a": -0.014}, "volume_above_measured_percent": -1.0, "magnetic_order": "antiferromagnetic, undecided", "vCPU_hours": 0.81, "longest_run": "Our DFT code, r²SCAN single point (14 atoms, 250 k-points, spin-polarised, light settings): 70 s on 4 vCPUs (Intel Xeon)"}, {"method": "r²SCAN", "program": "VASP 6.6.1", "values": {"volume": 10.04, "a": 4.127}, "minus_measured": {"volume": -0.1, "a": -0.014}, "volume_above_measured_percent": -1.0, "magnetic_order": "antiferromagnetic, undecided"}, {"method": "r²SCAN+D3", "program": "our DFT code", "values": {"volume": 9.93, "a": 4.112}, "minus_measured": {"volume": -0.21, "a": -0.029}, "volume_above_measured_percent": -2.1, "magnetic_order": "antiferromagnetic, undecided", "vCPU_hours": 1.1, "longest_run": "Our DFT code, r²SCAN+D3 relaxation (14 atoms, 648 k-points, spin-polarised, 6 steps): 70 s on 16 vCPUs (Intel Xeon)"}, {"method": "r²SCAN+rVV10", "program": "our DFT code", "values": {"volume": 9.99, "a": 4.12}, "minus_measured": {"volume": -0.15, "a": -0.021}, "volume_above_measured_percent": -1.5, "magnetic_order": "antiferromagnetic", "vCPU_hours": 1.2, "longest_run": "Our DFT code, r²SCAN+rVV10 single point (14 atoms, 250 k-points, spin-polarised, light settings): 75 s on 4 vCPUs (Intel Xeon)"}, {"method": "SCAN", "program": "VASP 6.6.1", "values": {"volume": 9.98, "a": 4.119}, "minus_measured": {"volume": -0.16, "a": -0.022}, "volume_above_measured_percent": -1.6, "magnetic_order": "antiferromagnetic"}], "hybrid functionals": [{"method": "B3LYP", "program": "our DFT code", "values": {"volume": 10.2, "a": 4.149}, "minus_measured": {"volume": 0.06, "a": 0.008}, "volume_above_measured_percent": 0.6, "magnetic_order": "antiferromagnetic, undecided", "vCPU_hours": 9.1, "longest_run": "Our DFT code, B3LYP relaxation (14 atoms, 128 k-points, spin-polarised, 5 steps): 13 min on 16 vCPUs (Intel Xeon)"}, {"method": "HSE06", "program": "our DFT code", "values": {"volume": 10.03, "a": 4.126}, "minus_measured": {"volume": -0.11, "a": -0.015}, "volume_above_measured_percent": -1.1, "magnetic_order": "antiferromagnetic, undecided", "vCPU_hours": 5.3, "longest_run": "Our DFT code, HSE06 relaxation (14 atoms, 128 k-points, spin-polarised, 5 steps): 5.8 min on 16 vCPUs (Intel Xeon)"}, {"method": "HSE06+D3", "program": "our DFT code", "values": {"volume": 9.76, "a": 4.088}, "minus_measured": {"volume": -0.38, "a": -0.053}, "volume_above_measured_percent": -3.8, "magnetic_order": "antiferromagnetic, undecided", "vCPU_hours": 6.0, "longest_run": "Our DFT code, HSE06+D3 relaxation (14 atoms, 128 k-points, spin-polarised, 5 steps): 4.6 min on 16 vCPUs (AMD EPYC)"}, {"method": "HSEsol", "program": "our DFT code", "values": {"volume": 9.9, "a": 4.108}, "minus_measured": {"volume": -0.24, "a": -0.033}, "volume_above_measured_percent": -2.4, "magnetic_order": "antiferromagnetic, undecided", "vCPU_hours": 4.7, "longest_run": "Our DFT code, HSEsol relaxation (14 atoms, 128 k-points, spin-polarised, 5 steps): 5.2 min on 16 vCPUs (AMD EPYC)"}, {"method": "PBE0", "program": "our DFT code", "values": {"volume": 10.02, "a": 4.125}, "minus_measured": {"volume": -0.12, "a": -0.016}, "volume_above_measured_percent": -1.2, "magnetic_order": "ferromagnetic, undecided", "vCPU_hours": 4.9, "longest_run": "Our DFT code, PBE0 relaxation (14 atoms, 128 k-points, spin-polarised, 5 steps): 4.3 min on 16 vCPUs (AMD EPYC)"}, {"method": "r²SCAN0", "program": "our DFT code", "values": {"volume": 10.03, "a": 4.125}, "minus_measured": {"volume": -0.11, "a": -0.016}, "volume_above_measured_percent": -1.1, "magnetic_order": "ferromagnetic, undecided", "vCPU_hours": 8.0, "longest_run": "Our DFT code, r²SCAN0 relaxation (14 atoms, 128 k-points, spin-polarised, 5 steps): 11 min on 16 vCPUs (AMD EPYC)"}, {"method": "r²SCANh", "program": "our DFT code", "values": {"volume": 10.08, "a": 4.132}, "minus_measured": {"volume": -0.06, "a": -0.009}, "volume_above_measured_percent": -0.6, "magnetic_order": "ferromagnetic, undecided", "vCPU_hours": 3.7, "longest_run": "Our DFT code, r²SCANh relaxation (14 atoms, 128 k-points, spin-polarised, 4 steps): 3.7 min on 16 vCPUs (AMD EPYC)"}]}, "without_a_value": [{"methods": ["r²SCAN+D4 in our DFT code"], "why": "It gave no result. The electrons settled in another state when the bands were calculated."}, {"methods": ["OFR2 in VASP"], "why": "Our set-up doesn't run it."}, {"methods": ["AFQMC on the volume, on r²SCAN in our DFT code"], "why": "Our set-up doesn't run it: As it's set up here, AFQMC walks closed shells at one k-point, so it takes only an insulator without moments, and this crystal isn't one."}]}